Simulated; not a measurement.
{"formula": "MnAs", "space_group": "P6_3/mmc", "property": "formation and cohesive energy", "units": {"formation energy": "eV per atom", "cohesive energy": "eV per atom"}, "notes": ["A measured enthalpy of formation is usually for about 298 K, and from the elements in their standard states. It includes zero-point motion and the heat that the compound and its elements take up from 0 K, which a calculated formation energy leaves out.", "The starting structure is a measured one from the Crystallography Open Database, with 4 atoms in the primitive cell.", "It is sometimes given in P6₃mc, a subgroup of this structure's P6₃/mmc.", "Each ground state has the lowest of a few collinear magnetic orders, which needn't be the real crystal's.", "A method without structure_from relaxed the crystal itself. Its time sums all of its runs on this crystal, with any search of magnetic orders. A method with structure_from starts from that ground state, whose runs its time leaves out, and so does one with relaxed_again_from, which then relaxes the crystal by its own method. Runs on elements and free atoms, which many crystals share, are mostly left out too. Machines differ, so like runs' times can differ severalfold. K-points are counted before symmetry."], "measured": [{"quantity": "enthalpy of formation", "value": -0.295, "conditions": "taken here to be of the form with space group P6_3/mmc", "source": "quoted by Podloucky and Redinger, Journal of Physics: Condensed Matter, 2019"}, {"quantity": "cohesive energy", "value": 3.25, "conditions": "as an enthalpy, which we made from the first enthalpy of formation above and the elements' measured enthalpies of atomisation at 298 K", "source": "for the elements, McBride et al., NASA Glenn Coefficients for Calculating Thermodynamic Properties of Individual Species, 2002; O'Hare et al., Argonne National Laboratory report CONF-880810-2, quoting Berkowitz", "remark": "Vibrations, and the free atoms' spin–orbit coupling, usually put such a value below the cohesive energy that is calculated without them, most of all with light or with heavy elements."}], "calculated": {"learned potentials": [{"method": "MACE-MPA-0 (a learned potential that was trained on PBE), at its own relaxed structure and not DFT's", "program": "UPET 0.3.1; MACE 0.3.16; ASE 3.30", "values": {"formation energy": -0.238}, "minus_measured": {"formation energy": 0.057}, "vCPU_hours": 0.69, "longest_run": "The learned potentials MACE-MPA-0, PET-MAD, PET-OMat and PET-OMATPES, relaxation in each (24 atoms): 70 s on 4 vCPUs (Intel Xeon)", "time_is_shared_with": ["PET-OMATPES", "PET-OMat"]}, {"method": "PET-OMat (a learned potential that was trained on PBE), at its own relaxed structure and not DFT's", "program": "UPET 0.3.1; MACE 0.3.16; ASE 3.30", "values": {"formation energy": -0.208}, "minus_measured": {"formation energy": 0.087}, "vCPU_hours": 0.69, "longest_run": "The learned potentials MACE-MPA-0, PET-MAD, PET-OMat and PET-OMATPES, relaxation in each (24 atoms): 70 s on 4 vCPUs (Intel Xeon)", "time_is_shared_with": ["PET-OMATPES", "MACE-MPA-0"]}, {"method": "PET-OMATPES (a learned potential that was trained on r²SCAN), at its own relaxed structure and not DFT's", "program": "UPET 0.3.1; MACE 0.3.16; ASE 3.30", "notes": ["In our tests against r²SCAN, PET-OMATPES's formation energies were typically 0.05 eV too low for each Mn (with a scatter of 0.07)."], "values": {"formation energy": -0.525}, "minus_measured": {"formation energy": -0.23}, "vCPU_hours": 0.69, "longest_run": "The learned potentials MACE-MPA-0, PET-MAD, PET-OMat and PET-OMATPES, relaxation in each (24 atoms): 70 s on 4 vCPUs (Intel Xeon)", "time_is_shared_with": ["PET-OMat", "MACE-MPA-0"]}], "the local density approximation": [{"method": "LDA", "program": "our DFT code", "notes": ["Its PAW files were made for PBE, and in tests two programs' LDA formation energies typically differed by 0.01 eV per atom, and by 0.02 in oxides."], "values": {"formation energy": -0.153}, "minus_measured": {"formation energy": 0.142}, "magnetic_order": "antiferromagnetic", "vCPU_hours": 0.9, "longest_run": "Our DFT code, LDA single point (8 atoms, 2,527 k-points, spin-polarised): 46 s on 4 vCPUs (AMD EPYC)"}], "GGAs": [{"method": "AM05", "program": "VASP 6.6.1", "values": {"formation energy": -0.221}, "minus_measured": {"formation energy": 0.074}, "magnetic_order": "antiferromagnetic", "notes_on_the_results": {"notes": ["Its formation energy is from fcc Mn (space group Fm-3m, not its usual form) and grey As (space group R-3m)."]}}, {"method": "BLYP", "program": "our DFT code", "values": {"formation energy": -0.15}, "minus_measured": {"formation energy": 0.145}, "magnetic_order": "ferromagnetic", "vCPU_hours": 0.61, "longest_run": "Our DFT code, BLYP single point (8 atoms, 1,800 k-points, spin-polarised): 72 s on 4 vCPUs (AMD EPYC)"}, {"method": "PBE", "program": "VASP 6.6.1", "values": {"formation energy": -0.212}, "minus_measured": {"formation energy": 0.083}, "magnetic_order": "ferromagnetic, undecided"}, {"method": "PBE", "program": "our DFT code", "values": {"formation energy": -0.213}, "minus_measured": {"formation energy": 0.082}, "magnetic_order": "ferromagnetic, undecided", "vCPU_hours": 0.64, "longest_run": "Our DFT code, PBE single point (8 atoms, 1,944 k-points, spin-polarised): 60 s on 4 vCPUs (AMD EPYC)"}, {"method": "PBEsol", "program": "our DFT code", "values": {"formation energy": -0.193}, "minus_measured": {"formation energy": 0.102}, "magnetic_order": "antiferromagnetic", "vCPU_hours": 0.71, "longest_run": "Our DFT code, PBEsol single point (8 atoms, 300 k-points, spin-polarised, light settings): 20 s on 4 vCPUs (AMD EPYC)"}, {"method": "PBEsol", "program": "VASP 6.6.1", "values": {"formation energy": -0.191}, "minus_measured": {"formation energy": 0.104}, "magnetic_order": "antiferromagnetic"}, {"method": "revPBE", "program": "our DFT code", "values": {"formation energy": -0.215}, "minus_measured": {"formation energy": 0.08}, "magnetic_order": "ferromagnetic", "vCPU_hours": 0.6, "longest_run": "Our DFT code, revPBE single point (8 atoms, 1,944 k-points, spin-polarised): 66 s on 4 vCPUs (AMD EPYC)"}, {"method": "RPBE", "program": "our DFT code", "values": {"formation energy": -0.22}, "minus_measured": {"formation energy": 0.075}, "magnetic_order": "ferromagnetic", "vCPU_hours": 0.82, "longest_run": "Our DFT code, RPBE relaxation (8 atoms, 400 k-points, spin-polarised, 7 steps): 63 s on 4 vCPUs (AMD EPYC)"}], "GGAs with dispersion forces": [{"method": "BEEF-vdW", "program": "VASP 6.6.1", "values": {"formation energy": -0.243}, "minus_measured": {"formation energy": 0.052}, "magnetic_order": "ferromagnetic"}, {"method": "optB86b-vdW", "program": "VASP 6.6.1", "values": {"formation energy": -0.237}, "minus_measured": {"formation energy": 0.058}, "magnetic_order": "ferromagnetic, undecided"}, {"method": "optB88-vdW", "program": "VASP 6.6.1", "values": {"formation energy": -0.234}, "minus_measured": {"formation energy": 0.061}, "magnetic_order": "ferromagnetic, undecided"}, {"method": "PBE+D3", "program": "our DFT code", "values": {"formation energy": -0.261}, "minus_measured": {"formation energy": 0.034}, "magnetic_order": "antiferromagnetic", "vCPU_hours": 0.57, "longest_run": "Our DFT code, PBE+D3 single point (8 atoms, 2,166 k-points, spin-polarised): 28 s on 4 vCPUs (AMD EPYC)"}, {"method": "rev-vdW-DF2", "program": "VASP 6.6.1", "values": {"formation energy": -0.228}, "minus_measured": {"formation energy": 0.067}, "magnetic_order": "ferromagnetic, undecided"}, {"method": "revPBE+D3", "program": "our DFT code", "values": {"formation energy": -0.292}, "minus_measured": {"formation energy": 0.003}, "magnetic_order": "antiferromagnetic", "vCPU_hours": 0.7, "longest_run": "Our DFT code, revPBE+D3 single point (8 atoms, 2,166 k-points, spin-polarised): 42 s on 4 vCPUs (AMD EPYC)"}, {"method": "rVV10", "program": "VASP 6.6.1", "values": {"formation energy": -0.137}, "minus_measured": {"formation energy": 0.158}, "magnetic_order": "ferromagnetic, undecided"}, {"method": "vdW-DF-cx", "program": "VASP 6.6.1", "values": {"formation energy": -0.243}, "minus_measured": {"formation energy": 0.052}, "magnetic_order": "antiferromagnetic, undecided", "notes_on_the_results": {"notes": ["Its formation energy is from antiferromagnetic fcc Mn (space group Fm-3m, not its usual form) and grey As (space group R-3m)."]}}, {"method": "vdW-DF2", "program": "VASP 6.6.1", "values": {"formation energy": -0.14}, "minus_measured": {"formation energy": 0.155}, "magnetic_order": "ferromagnetic"}, {"method": "vdW-DF3-opt2", "program": "VASP 6.6.1", "values": {"formation energy": -0.225}, "minus_measured": {"formation energy": 0.07}, "magnetic_order": "antiferromagnetic, undecided", "notes_on_the_results": {"notes": ["Its formation energy is from antiferromagnetic fcc Mn (space group Fm-3m, not its usual form) and grey As (space group R-3m)."]}}, {"method": "BEEF-vdW, with its ensemble's spread", "program": "VASP 6.6.1", "relaxed_again_from": "r²SCAN", "magnetic_order_of_its_ground_state": "ferromagnetic", "uncertainty_of_the_calculation": {"formation energy": 0.17}, "values": {"formation energy": -0.243}, "minus_measured": {"formation energy": 0.052}}], "meta-GGAs": [{"method": "LAK", "program": "VASP 6.6.1", "values": {"formation energy": -0.343}, "minus_measured": {"formation energy": -0.048}, "magnetic_order": "ferromagnetic"}, {"method": "MS2", "program": "VASP 6.6.1", "notes": ["In our tests on magnetic metals, MS2's runs in VASP on one structure settled in states up to 0.17 eV per atom apart."], "values": {"formation energy": -0.337}, "minus_measured": {"formation energy": -0.042}, "magnetic_order": "ferromagnetic", "notes_on_the_results": {"notes": ["Its formation energy is from antiferromagnetic distorted δ-Mn (space group I4/mmm, not its usual form) and grey As (space group R-3m)."]}}, {"method": "OFR2", "program": "VASP 6.6.1", "notes": ["In our tests this functional took one or more elements, which it isn't run on, to energies that seem too low by over 0.1 eV per atom. A compound could do the same."], "values": {"formation energy": -0.321}, "minus_measured": {"formation energy": -0.026}, "magnetic_order": "ferromagnetic, undecided"}, {"method": "revTPSS", "program": "VASP 6.6.1", "notes": ["In our tests this functional took one or more elements, which it isn't run on, to energies that seem too low by over 0.1 eV per atom. A compound could do the same."], "values": {"formation energy": -0.269}, "minus_measured": {"formation energy": 0.026}, "magnetic_order": "ferromagnetic, undecided"}, {"method": "r²SCAN", "program": "our DFT code", "values": {"formation energy": -0.446, "cohesive energy": 3.5}, "minus_measured": {"formation energy": -0.151, "cohesive energy": 0.25}, "magnetic_order": "ferromagnetic", "vCPU_hours": 0.6, "longest_run": "Our DFT code, r²SCAN single point (8 atoms, 845 k-points, spin-polarised): 21 s on 4 vCPUs (AMD EPYC)", "notes_on_the_results": {"notes": ["Its formation energy is from antiferromagnetic δ-Mn (space group Im-3m, lower in r²SCAN than its usual form) and black As (space group Cmce, not its usual form)."]}}, {"method": "r²SCAN", "program": "VASP 6.6.1", "values": {"formation energy": -0.45, "cohesive energy": 3.49}, "minus_measured": {"formation energy": -0.155, "cohesive energy": 0.24}, "magnetic_order": "ferromagnetic", "notes_on_the_results": {"notes": ["Its formation energy is from antiferromagnetic δ-Mn (space group Im-3m, lower in r²SCAN than its usual form) and black As (space group Cmce, not its usual form)."]}}, {"method": "r²SCAN", "program": "ABINIT 10.8.3", "values": {"formation energy": -0.447}, "minus_measured": {"formation energy": -0.152}, "magnetic_order": "ferromagnetic", "notes_on_the_results": {"notes": ["Its formation energy is from antiferromagnetic δ-Mn (space group Im-3m, lower in r²SCAN than its usual form) and black As (space group Cmce, not its usual form)."]}}, {"method": "r²SCAN+D3", "program": "our DFT code", "values": {"formation energy": -0.466}, "minus_measured": {"formation energy": -0.171}, "magnetic_order": "ferromagnetic", "vCPU_hours": 0.55, "longest_run": "Our DFT code, r²SCAN+D3 single point (8 atoms, 980 k-points, spin-polarised): 43 s on 4 vCPUs (AMD EPYC)"}, {"method": "r²SCAN+D4", "program": "our DFT code", "values": {"formation energy": -0.463}, "minus_measured": {"formation energy": -0.168}, "magnetic_order": "ferromagnetic", "vCPU_hours": 0.56, "longest_run": "Our DFT code, r²SCAN+D4 single point (8 atoms, 980 k-points, spin-polarised): 42 s on 4 vCPUs (AMD EPYC)"}, {"method": "r²SCAN+rVV10", "program": "our DFT code", "values": {"formation energy": -0.459, "cohesive energy": 3.72}, "minus_measured": {"formation energy": -0.164, "cohesive energy": 0.47}, "magnetic_order": "ferromagnetic", "vCPU_hours": 0.57, "longest_run": "Our DFT code, r²SCAN+rVV10 relaxation (8 atoms, 280 k-points, spin-polarised, 5 steps): 20 s on 16 vCPUs (AMD EPYC)", "notes_on_the_results": {"notes": ["Its formation energy is from antiferromagnetic δ-Mn (space group Im-3m, lower in r²SCAN+rVV10 than its usual form) and grey As (space group R-3m)."]}}, {"method": "SCAN", "program": "VASP 6.6.1", "values": {"formation energy": -0.402}, "minus_measured": {"formation energy": -0.107}, "magnetic_order": "ferromagnetic"}], "hybrid functionals": [{"method": "B3LYP", "program": "our DFT code", "values": {"formation energy": -0.373}, "minus_measured": {"formation energy": -0.078}, "magnetic_order": "ferromagnetic", "vCPU_hours": 15, "longest_run": "Our DFT code, B3LYP relaxation (8 atoms, 300 k-points, spin-polarised, 5 steps): 26 min on 16 vCPUs (AMD EPYC)"}, {"method": "HSE06", "program": "our DFT code", "values": {"formation energy": -0.409}, "minus_measured": {"formation energy": -0.114}, "magnetic_order": "ferromagnetic", "vCPU_hours": 11, "longest_run": "Our DFT code, HSE06 relaxation (8 atoms, 300 k-points, spin-polarised, 4 steps): 19 min on 16 vCPUs (Intel Xeon)"}, {"method": "HSEsol", "program": "our DFT code", "values": {"formation energy": -0.437}, "minus_measured": {"formation energy": -0.142}, "magnetic_order": "ferromagnetic", "vCPU_hours": 11, "longest_run": "Our DFT code, HSEsol relaxation (8 atoms, 300 k-points, spin-polarised, 4 steps): 13 min on 16 vCPUs (AMD EPYC)", "notes_on_the_results": {"notes": ["Its formation energy is from antiferromagnetic δ-Mn (space group Im-3m, not its usual form) and black As (space group Cmce; HSEsol puts this form 19 meV per atom lower than grey As)."]}}, {"method": "PBE0", "program": "our DFT code", "values": {"formation energy": -0.4}, "minus_measured": {"formation energy": -0.105}, "magnetic_order": "ferromagnetic", "vCPU_hours": 16, "longest_run": "Our DFT code, PBE0 relaxation (8 atoms, 300 k-points, spin-polarised, 4 steps): 17 min on 16 vCPUs (AMD EPYC)"}, {"method": "r²SCAN0", "program": "our DFT code", "values": {"formation energy": -0.453}, "minus_measured": {"formation energy": -0.158}, "magnetic_order": "ferromagnetic", "vCPU_hours": 26, "longest_run": "Our DFT code, r²SCAN0 relaxation (8 atoms, 300 k-points, spin-polarised, 7 steps): 50 min on 16 vCPUs (AMD EPYC)"}, {"method": "r²SCANh", "program": "our DFT code", "values": {"formation energy": -0.455}, "minus_measured": {"formation energy": -0.16}, "magnetic_order": "ferromagnetic", "vCPU_hours": 14, "longest_run": "Our DFT code, r²SCANh relaxation (8 atoms, 300 k-points, spin-polarised, 4 steps): 24 min on 16 vCPUs (AMD EPYC)"}], "the RPA": [{"method": "RPA", "program": "VASP 6.6.1", "structure_from": "r²SCAN", "magnetic_order_of_its_ground_state": "ferromagnetic", "qualified_as": {"formation energy": "from α-Mn and grey As"}, "uncertainty_of_the_calculation": {"formation energy": 0.05, "cohesive energy": 0.08}, "notes": ["In our two tests on magnetic alloys the RPA was no surer than r²SCAN: both came within 0.02 eV per atom of CoPt's measured formation enthalpy, and bound FePt about 0.1 too strongly.", "The RPA's orbitals, r²SCAN's and not PBEsol's, were chosen here partly because they matched measured energies and volumes slightly better, in tests that may have included this crystal."], "values": {"formation energy": -0.38, "cohesive energy": 3.02}, "minus_measured": {"formation energy": -0.09, "cohesive energy": -0.23}}]}, "without_a_value": [{"methods": ["PBE+U in our DFT code"], "why": "It ran, and gave no value of this that we count."}, {"methods": ["r²SCAN-L in VASP"], "why": "Our set-up doesn't run it."}, {"methods": ["AFQMC on cohesion, on r²SCAN in our DFT code"], "why": "Our set-up doesn't run it: As it's set up here, AFQMC walks closed shells at one k-point, so it takes only an insulator without moments, and this crystal isn't one."}, {"methods": ["diffusion Monte Carlo on cohesion, on r²SCAN in our DFT code"], "why": "Our set-up doesn't run it: As it's set up here, diffusion Monte Carlo takes only an insulator without moments, and this crystal isn't one."}], "notes_on_the_results": {"notes_on_several_methods": [{"methods": ["BLYP", "PBE", "PBEsol", "revPBE", "RPBE", "BEEF-vdW"], "note": "Its formation energy is from α-Mn (space group I-43m, taken as ferrimagnetic, unlike the real metal) and grey As (space group R-3m)."}, {"methods": ["optB86b-vdW", "optB88-vdW", "PBE+D3", "rev-vdW-DF2", "revPBE+D3", "rVV10", "vdW-DF2", "OFR2", "revTPSS"], "note": "Its formation energy is from antiferromagnetic γ-Mn (space group I4/mmm, not its usual form) and grey As (space group R-3m)."}, {"methods": ["LAK", "r²SCAN+D3", "r²SCAN+D4", "SCAN", "B3LYP", "HSE06", "PBE0", "r²SCAN0", "r²SCANh"], "note": "Its formation energy is from antiferromagnetic δ-Mn (space group Im-3m, not its usual form) and grey As (space group R-3m)."}]}}